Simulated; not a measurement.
{"formula": "V2O3", "space_group": "R-3c", "property": "heat capacity and entropy", "units": {"heat capacity": "J/(K·mol of atoms)", "standard entropy": "J/(K·mol of atoms)"}, "notes": ["A measured heat capacity is at constant pressure, and so tends to lie above one at constant volume. It also includes any share of the spins and of the conduction electrons.", "A measured entropy includes any share of the spins and of the conduction electrons, and what expansion adds, which a value at a fixed volume leaves out.", "The starting structure is a measured one from the Crystallography Open Database, with 10 atoms in the primitive cell.", "The ground states with a U are in r²SCAN+U (U = 1 eV on V).", "Each ground state has the lowest of a few collinear magnetic orders, which needn't be the real crystal's.", "A method without structure_from relaxed the crystal itself. Its time sums all of its runs on this crystal, with any search of magnetic orders. A method with structure_from starts from that ground state, whose runs its time leaves out, and so does one with relaxed_again_from, which then relaxes the crystal by its own method. Runs on elements and free atoms, which many crystals share, are mostly left out too. Machines differ, so like runs' times can differ severalfold. K-points are counted before symmetry."], "measured": [{"quantity": "heat capacity", "value": 20.64, "conditions": "at 298 K, by drop calorimetry", "source": "Cook, Journal of the American Chemical Society, 1947"}, {"quantity": "standard entropy", "value": 19.66, "conditions": "at 298 K", "source": "quoted by the CRC Handbook of Chemistry and Physics, 2000"}], "calculated": {"learned potentials": [{"method": "PET-OMat, quasi-harmonic to first order, at constant pressure, on a structure that the potential relaxed and DFT didn't, at 300 K", "program": "the learned potential PET-OMat", "relaxed_again_from": "r²SCAN+U", "calculation": "quasi-harmonic phonons in a learned potential", "values": {"heat capacity": 20.0}, "minus_measured": {"heat capacity": -0.6}, "vCPU_hours": 0.089, "longest_run": "The learned potential PET-OMat, relaxation, and quasi-harmonic phonons in supercells (10-atom unit cell): 65 s on 4 vCPUs (AMD EPYC)", "notes_on_the_results": {"notes": ["Its relaxed structure has space group C2/c."]}}]}, "without_a_value": [{"methods": ["quasi-harmonic phonons (functional: r2SCAN, axes: True)"], "why": "It ran, and gave no value of this that we count. Its report says: The expansion isn't settled, since its modes vary too much over the zone: a set of wavevectors and a finer one give mean linear coefficients of 5.3 and 5.1 × 10⁻⁶/K, and differ by up to 2.6 in one direction."}, {"methods": ["quasi-harmonic phonons (functional: PBEsol, axes: True)"], "why": "It ran, and gave no value of this that we count. Its report says: The expansion isn't settled, since its modes vary too much over the zone: a set of wavevectors and a finer one give mean linear coefficients of 5.1 and 4.0 × 10⁻⁶/K, and differ by up to 3.9 in one direction."}, {"methods": ["quasi-harmonic phonons in a learned potential (potential: PET-MAD)"], "why": "Our set-up doesn't run it: PET-MAD learned from calculations without spin."}, {"methods": ["quasi-harmonic phonons in a learned potential (potential: PET-OMAD)"], "why": "Our set-up doesn't run it: PET-OMAD learned from calculations without spin."}]}